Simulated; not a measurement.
{"formula": "RuO2", "space_group": "P4_2/mnm", "property": "cell", "units": {"volume": "Å³ per atom", "a": "Å", "c": "Å"}, "notes": ["The measured volume is a single paper's, mostly at room temperature, and other papers' can differ from it by 1 or 2%.", "A calculated cell leaves out zero-point and thermal expansion, unless its method names them.", "The starting structure is a measured one from the Crystallography Open Database, with 6 atoms in the primitive cell.", "Each ground state has the lowest of a few collinear magnetic orders, which needn't be the real crystal's.", "A method without structure_from relaxed the crystal itself. Its time sums all of its runs on this crystal, with any search of magnetic orders. A method with structure_from starts from that ground state, whose runs its time leaves out, and so does one with relaxed_again_from, which then relaxes the crystal by its own method. Runs on elements and free atoms, which many crystals share, are mostly left out too. Machines differ, so like runs' times can differ severalfold. K-points are counted before symmetry."], "notes_on_several_methods": [{"methods": ["MACE-MPA-0 (a learned potential that was trained on PBE), at its own relaxed structure and not DFT's", "PET-OMat (a learned potential that was trained on PBE), at its own relaxed structure and not DFT's", "PET-OMATPES (a learned potential that was trained on r²SCAN), at its own relaxed structure and not DFT's", "LAK", "r²SCAN", "r²SCAN+D3", "r²SCAN+D4", "r²SCAN+rVV10", "SCAN"], "note": "The ground state's runs didn't search the filling of the open d or f shell, so a state of lower energy, perhaps with a gap, may have been missed."}], "measured": [{"quantity": "volume", "value": 10.45, "conditions": "at an unlisted temperature", "source": "Baur and Khan, Acta Crystallographica B, 1971; COD 9007541"}, {"quantity": "a", "value": 4.492, "conditions": "at an unlisted temperature", "source": "Baur and Khan, Acta Crystallographica B, 1971; COD 9007541"}, {"quantity": "c", "value": 3.107, "conditions": "at an unlisted temperature", "source": "Baur and Khan, Acta Crystallographica B, 1971; COD 9007541"}], "calculated": {"learned potentials": [{"method": "MACE-MPA-0 (a learned potential that was trained on PBE), at its own relaxed structure and not DFT's", "program": "UPET 0.3.1; MACE 0.3.16; ASE 3.30", "calculation": "a look by learned potentials", "values": {"volume": 10.97}, "minus_measured": {"volume": 0.52}, "vCPU_hours": 0.24, "longest_run": "The learned potentials MACE-MPA-0, PET-MAD, PET-OMat and PET-OMATPES, relaxation in each (8 atoms): 48 s on 4 vCPUs (AMD EPYC)", "time_is_shared_with": ["PET-OMATPES", "PET-OMat"]}, {"method": "PET-OMat (a learned potential that was trained on PBE), at its own relaxed structure and not DFT's", "program": "UPET 0.3.1; MACE 0.3.16; ASE 3.30", "calculation": "a look by learned potentials", "values": {"volume": 10.62}, "minus_measured": {"volume": 0.17}, "vCPU_hours": 0.24, "longest_run": "The learned potentials MACE-MPA-0, PET-MAD, PET-OMat and PET-OMATPES, relaxation in each (8 atoms): 48 s on 4 vCPUs (AMD EPYC)", "time_is_shared_with": ["PET-OMATPES", "MACE-MPA-0"]}, {"method": "PET-OMATPES (a learned potential that was trained on r²SCAN), at its own relaxed structure and not DFT's", "program": "UPET 0.3.1; MACE 0.3.16; ASE 3.30", "calculation": "a look by learned potentials", "values": {"volume": 10.41}, "minus_measured": {"volume": -0.04}, "vCPU_hours": 0.24, "longest_run": "The learned potentials MACE-MPA-0, PET-MAD, PET-OMat and PET-OMATPES, relaxation in each (8 atoms): 48 s on 4 vCPUs (AMD EPYC)", "time_is_shared_with": ["PET-OMat", "MACE-MPA-0"]}], "the local density approximation": [{"method": "LDA", "program": "our DFT code", "values": {"volume": 10.03, "a": 4.425, "c": 3.075}, "minus_measured": {"volume": -0.42, "a": -0.067, "c": -0.032}, "volume_above_measured_percent": -4.0, "magnetic_order": "none", "vCPU_hours": 0.14, "longest_run": "Our DFT code, LDA single point (12 atoms, 150 k-points, spin-polarised, light settings): 27 s on 4 vCPUs (Intel Xeon)"}], "GGAs": [{"method": "AM05", "program": "VASP 6.6.1", "values": {"volume": 10.28, "a": 4.47, "c": 3.086}, "minus_measured": {"volume": -0.17, "a": -0.022, "c": -0.021}, "volume_above_measured_percent": -1.6, "magnetic_order": "none"}, {"method": "BLYP", "program": "our DFT code", "values": {"volume": 11.01, "a": 4.58, "c": 3.151}, "minus_measured": {"volume": 0.56, "a": 0.088, "c": 0.044}, "volume_above_measured_percent": 5.4, "magnetic_order": "none", "vCPU_hours": 0.16, "longest_run": "Our DFT code, BLYP single point (12 atoms, 160 k-points, spin-polarised, light settings): 24 s on 4 vCPUs (Intel Xeon)"}, {"method": "PBE", "program": "VASP 6.6.1", "values": {"volume": 10.64, "a": 4.524, "c": 3.12}, "minus_measured": {"volume": 0.19, "a": 0.032, "c": 0.013}, "volume_above_measured_percent": 1.9, "magnetic_order": "none"}, {"method": "PBE", "program": "our DFT code", "values": {"volume": 10.63, "a": 4.522, "c": 3.12}, "minus_measured": {"volume": 0.18, "a": 0.03, "c": 0.013}, "volume_above_measured_percent": 1.8, "magnetic_order": "none", "vCPU_hours": 0.17, "longest_run": "Our DFT code, PBE single point (12 atoms, 160 k-points, spin-polarised, light settings): 30 s on 4 vCPUs (Intel Xeon)"}, {"method": "PBEsol", "program": "our DFT code", "values": {"volume": 10.28, "a": 4.465, "c": 3.093}, "minus_measured": {"volume": -0.17, "a": -0.027, "c": -0.014}, "volume_above_measured_percent": -1.7, "magnetic_order": "none", "vCPU_hours": 0.15, "longest_run": "Our DFT code, PBEsol relaxation (6 atoms, 1,408 k-points, 4 steps): 20 s on 4 vCPUs (Intel Xeon)"}, {"method": "PBEsol", "program": "VASP 6.6.1", "values": {"volume": 10.29, "a": 4.468, "c": 3.093}, "minus_measured": {"volume": -0.16, "a": -0.024, "c": -0.014}, "volume_above_measured_percent": -1.5, "magnetic_order": "none"}, {"method": "revPBE", "program": "our DFT code", "values": {"volume": 10.8, "a": 4.552, "c": 3.127}, "minus_measured": {"volume": 0.35, "a": 0.06, "c": 0.02}, "volume_above_measured_percent": 3.4, "magnetic_order": "none", "vCPU_hours": 0.18, "longest_run": "Our DFT code, revPBE single point (12 atoms, 150 k-points, spin-polarised, light settings): 38 s on 4 vCPUs (Intel Xeon)"}, {"method": "RPBE", "program": "our DFT code", "values": {"volume": 10.87, "a": 4.563, "c": 3.131}, "minus_measured": {"volume": 0.42, "a": 0.071, "c": 0.024}, "volume_above_measured_percent": 4.0, "magnetic_order": "none", "vCPU_hours": 0.16, "longest_run": "Our DFT code, RPBE single point (12 atoms, 150 k-points, spin-polarised, light settings): 44 s on 4 vCPUs (Intel Xeon)"}], "GGAs with dispersion forces": [{"method": "BEEF-vdW", "program": "VASP 6.6.1", "values": {"volume": 10.81, "a": 4.546, "c": 3.138}, "minus_measured": {"volume": 0.36, "a": 0.054, "c": 0.031}, "volume_above_measured_percent": 3.4, "magnetic_order": "none"}, {"method": "optB86b-vdW", "program": "VASP 6.6.1", "values": {"volume": 10.47, "a": 4.49, "c": 3.116}, "minus_measured": {"volume": 0.02, "a": -0.002, "c": 0.009}, "volume_above_measured_percent": 0.2, "magnetic_order": "none"}, {"method": "optB88-vdW", "program": "VASP 6.6.1", "values": {"volume": 10.61, "a": 4.511, "c": 3.129}, "minus_measured": {"volume": 0.16, "a": 0.019, "c": 0.022}, "volume_above_measured_percent": 1.5, "magnetic_order": "none"}, {"method": "PBE+D3", "program": "our DFT code", "values": {"volume": 10.49, "a": 4.497, "c": 3.113}, "minus_measured": {"volume": 0.04, "a": 0.005, "c": 0.006}, "volume_above_measured_percent": 0.4, "magnetic_order": "none", "vCPU_hours": 0.17, "longest_run": "Our DFT code, PBE+D3 single point (12 atoms, 150 k-points, spin-polarised, light settings): 35 s on 4 vCPUs (Intel Xeon)"}, {"method": "rev-vdW-DF2", "program": "VASP 6.6.1", "values": {"volume": 10.49, "a": 4.493, "c": 3.118}, "minus_measured": {"volume": 0.04, "a": 0.001, "c": 0.011}, "volume_above_measured_percent": 0.4, "magnetic_order": "none"}, {"method": "revPBE+D3", "program": "our DFT code", "values": {"volume": 10.51, "a": 4.499, "c": 3.114}, "minus_measured": {"volume": 0.06, "a": 0.007, "c": 0.007}, "volume_above_measured_percent": 0.6, "magnetic_order": "none", "vCPU_hours": 0.19, "longest_run": "Our DFT code, revPBE+D3 single point (12 atoms, 150 k-points, spin-polarised, light settings): 33 s on 4 vCPUs (Intel Xeon)"}, {"method": "rVV10", "program": "VASP 6.6.1", "values": {"volume": 10.86, "a": 4.544, "c": 3.157}, "minus_measured": {"volume": 0.41, "a": 0.052, "c": 0.05}, "volume_above_measured_percent": 4.0, "magnetic_order": "none"}, {"method": "vdW-DF-cx", "program": "VASP 6.6.1", "values": {"volume": 10.37, "a": 4.476, "c": 3.106}, "minus_measured": {"volume": -0.08, "a": -0.016, "c": -0.001}, "volume_above_measured_percent": -0.8, "magnetic_order": "none"}, {"method": "vdW-DF2", "program": "VASP 6.6.1", "values": {"volume": 11.32, "a": 4.609, "c": 3.196}, "minus_measured": {"volume": 0.87, "a": 0.117, "c": 0.089}, "volume_above_measured_percent": 8.3, "magnetic_order": "none"}, {"method": "vdW-DF3-opt2", "program": "VASP 6.6.1", "values": {"volume": 10.45, "a": 4.487, "c": 3.116}, "minus_measured": {"volume": 0.0, "a": -0.005, "c": 0.009}, "volume_above_measured_percent": 0.0, "magnetic_order": "none"}], "meta-GGAs": [{"method": "LAK", "program": "VASP 6.6.1", "values": {"volume": 10.91, "a": 4.558, "c": 3.151}, "minus_measured": {"volume": 0.46, "a": 0.066, "c": 0.044}, "volume_above_measured_percent": 4.4, "magnetic_order": "antiferromagnetic"}, {"method": "MS2", "program": "VASP 6.6.1", "values": {"volume": 10.39, "a": 4.475, "c": 3.115}, "minus_measured": {"volume": -0.06, "a": -0.017, "c": 0.008}, "volume_above_measured_percent": -0.5, "magnetic_order": "none"}, {"method": "revTPSS", "program": "VASP 6.6.1", "values": {"volume": 10.48, "a": 4.49, "c": 3.119}, "minus_measured": {"volume": 0.03, "a": -0.002, "c": 0.012}, "volume_above_measured_percent": 0.3, "magnetic_order": "none"}, {"method": "r²SCAN", "program": "our DFT code", "values": {"volume": 10.48, "a": 4.497, "c": 3.11}, "minus_measured": {"volume": 0.03, "a": 0.005, "c": 0.003}, "volume_above_measured_percent": 0.3, "magnetic_order": "antiferromagnetic", "vCPU_hours": 0.7, "longest_run": "Our DFT code, r²SCAN single point (12 atoms, 160 k-points, spin-polarised, light settings): 2.2 min on 4 vCPUs (Intel Xeon)"}, {"method": "r²SCAN", "program": "VASP 6.6.1", "values": {"volume": 10.49, "a": 4.5, "c": 3.11}, "minus_measured": {"volume": 0.04, "a": 0.008, "c": 0.003}, "volume_above_measured_percent": 0.4, "magnetic_order": "antiferromagnetic"}, {"method": "r²SCAN", "program": "ABINIT 10.8.3", "values": {"volume": 10.48, "a": 4.496, "c": 3.11}, "minus_measured": {"volume": 0.03, "a": 0.004, "c": 0.003}, "volume_above_measured_percent": 0.3, "magnetic_order": "antiferromagnetic"}, {"method": "r²SCAN+D3", "program": "our DFT code", "values": {"volume": 10.42, "a": 4.486, "c": 3.106}, "minus_measured": {"volume": -0.03, "a": -0.006, "c": -0.001}, "volume_above_measured_percent": -0.3, "magnetic_order": "antiferromagnetic", "vCPU_hours": 0.63, "longest_run": "Our DFT code, r²SCAN+D3 single point (12 atoms, 160 k-points, spin-polarised, light settings): 58 s on 4 vCPUs (AMD EPYC)"}, {"method": "r²SCAN+D4", "program": "our DFT code", "values": {"volume": 10.43, "a": 4.487, "c": 3.107}, "minus_measured": {"volume": -0.02, "a": -0.005, "c": 0.0}, "volume_above_measured_percent": -0.2, "magnetic_order": "antiferromagnetic", "vCPU_hours": 0.67, "longest_run": "Our DFT code, r²SCAN+D4 single point (6 atoms, 1,408 k-points, spin-polarised): 87 s on 4 vCPUs (Intel Xeon)"}, {"method": "r²SCAN+rVV10", "program": "our DFT code", "values": {"volume": 10.41, "a": 4.482, "c": 3.108}, "minus_measured": {"volume": -0.04, "a": -0.01, "c": 0.001}, "volume_above_measured_percent": -0.4, "magnetic_order": "antiferromagnetic", "vCPU_hours": 0.88, "longest_run": "Our DFT code, r²SCAN+rVV10 single point (12 atoms, 160 k-points, spin-polarised, light settings): 2.2 min on 4 vCPUs (Intel Xeon)"}, {"method": "SCAN", "program": "VASP 6.6.1", "values": {"volume": 10.46, "a": 4.497, "c": 3.105}, "minus_measured": {"volume": 0.01, "a": 0.005, "c": -0.002}, "volume_above_measured_percent": 0.1, "magnetic_order": "antiferromagnetic"}], "hybrid functionals": [{"method": "B3LYP", "program": "our DFT code", "values": {"volume": 10.77, "a": 4.546, "c": 3.128}, "minus_measured": {"volume": 0.32, "a": 0.054, "c": 0.021}, "volume_above_measured_percent": 3.1, "magnetic_order": "antiferromagnetic", "vCPU_hours": 19, "longest_run": "Our DFT code, B3LYP single point (6 atoms, 250 k-points, spin-polarised): 18 min on 16 vCPUs (AMD EPYC)"}, {"method": "HSE06", "program": "our DFT code", "values": {"volume": 10.44, "a": 4.497, "c": 3.096}, "minus_measured": {"volume": -0.01, "a": 0.005, "c": -0.011}, "volume_above_measured_percent": -0.1, "magnetic_order": "antiferromagnetic", "vCPU_hours": 15, "longest_run": "Our DFT code, HSE06 single point with band energies (6 atoms, 250 k-points, bands at 9 k-points, spin-polarised): 11 min on 16 vCPUs (AMD EPYC)"}, {"method": "HSE06", "program": "VASP 6.6.1", "values": {"volume": 10.44, "a": 4.499, "c": 3.095}, "minus_measured": {"volume": -0.01, "a": 0.007, "c": -0.012}, "volume_above_measured_percent": -0.1, "magnetic_order": "antiferromagnetic"}, {"method": "HSE06+D3", "program": "our DFT code", "values": {"volume": 10.29, "a": 4.473, "c": 3.087}, "minus_measured": {"volume": -0.16, "a": -0.019, "c": -0.02}, "volume_above_measured_percent": -1.5, "magnetic_order": "antiferromagnetic", "vCPU_hours": 12, "longest_run": "Our DFT code, HSE06 single point with band energies (6 atoms, 250 k-points, bands at 8 k-points, spin-polarised): 4.7 min on 16 vCPUs (Intel Xeon)"}, {"method": "HSEsol", "program": "our DFT code", "values": {"volume": 10.21, "a": 4.46, "c": 3.079}, "minus_measured": {"volume": -0.24, "a": -0.032, "c": -0.028}, "volume_above_measured_percent": -2.3, "magnetic_order": "antiferromagnetic", "vCPU_hours": 16, "longest_run": "Our DFT code, HSEsol single point with band energies (6 atoms, 250 k-points, bands at 8 k-points, spin-polarised): 8.9 min on 16 vCPUs (Intel Xeon)"}, {"method": "PBE0", "program": "our DFT code", "values": {"volume": 10.44, "a": 4.497, "c": 3.098}, "minus_measured": {"volume": -0.01, "a": 0.005, "c": -0.009}, "volume_above_measured_percent": -0.1, "magnetic_order": "antiferromagnetic", "vCPU_hours": 12, "longest_run": "Our DFT code, PBE0 single point (6 atoms, 250 k-points, spin-polarised): 5.6 min on 16 vCPUs (Intel Xeon)"}, {"method": "r²SCAN0", "program": "our DFT code", "values": {"volume": 10.36, "a": 4.48, "c": 3.097}, "minus_measured": {"volume": -0.09, "a": -0.012, "c": -0.01}, "volume_above_measured_percent": -0.9, "magnetic_order": "antiferromagnetic", "vCPU_hours": 10, "longest_run": "Our DFT code, r²SCAN0 single point (6 atoms, 250 k-points, spin-polarised): 6.2 min on 16 vCPUs (Intel Xeon)"}, {"method": "r²SCANh", "program": "our DFT code", "values": {"volume": 10.48, "a": 4.499, "c": 3.107}, "minus_measured": {"volume": 0.03, "a": 0.007, "c": 0.0}, "volume_above_measured_percent": 0.3, "magnetic_order": "antiferromagnetic", "vCPU_hours": 9.9, "longest_run": "Our DFT code, r²SCANh relaxation (6 atoms, 250 k-points, spin-polarised, 3 steps): 5.1 min on 16 vCPUs (Intel Xeon)"}]}, "without_a_value": [{"methods": ["r²SCAN-L in VASP"], "why": "Our set-up doesn't run it."}, {"methods": ["OFR2 in VASP"], "why": "Our set-up doesn't run it."}]}